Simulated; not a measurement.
{"formula": "SnO", "space_group": "P4/nmm", "property": "formation and cohesive energy", "units": {"formation energy": "eV per atom", "cohesive energy": "eV per atom"}, "notes": ["A measured enthalpy of formation is usually for about 298 K, and from the elements in their standard states. It includes zero-point motion and the heat that the compound and its elements take up from 0 K, which a calculated formation energy leaves out.", "The measured volume is a single paper's, mostly at room temperature, and other papers' can differ from it by 1 or 2%.", "The starting structure is a measured one from the Crystallography Open Database, with 4 atoms in the primitive cell.", "A method without structure_from relaxed the crystal itself. Its time sums all of its runs on this crystal, with any search of magnetic orders. A method with structure_from starts from that ground state, whose runs its time leaves out, and so does one with relaxed_again_from, which then relaxes the crystal by its own method. Runs on elements and free atoms, which many crystals share, are mostly left out too. Machines differ, so like runs' times can differ severalfold. K-points are counted before symmetry."], "measured": [{"quantity": "enthalpy of formation", "value": -1.481, "conditions": "at room temperature, taken here to be of the form with space group P4/nmm", "source": "quoted by Friedrich et al., arXiv:1811.08952, 2018"}, {"quantity": "cohesive energy", "value": 4.33, "conditions": "as an enthalpy, which we made from the first enthalpy of formation above and the elements' measured enthalpies of atomisation at 298 K", "source": "for the elements, Cox et al., CODATA Key Values for Thermodynamics, 1989", "remark": "Vibrations, and the free atoms' spin–orbit coupling, usually put such a value below the cohesive energy that is calculated without them, most of all with light or with heavy elements."}], "calculated": {"learned potentials": [{"method": "MACE-MPA-0 (a learned potential that was trained on PBE), at its own relaxed structure and not DFT's", "program": "UPET 0.3.1; MACE 0.3.16; ASE 3.30", "values": {"formation energy": -1.242}, "minus_measured": {"formation energy": 0.239}, "vCPU_hours": 0.84, "longest_run": "The learned potentials MACE-MPA-0, PET-MAD, PET-OMat and PET-OMATPES, relaxation in each (22 atoms): 1.9 min on 4 vCPUs (AMD EPYC)", "time_is_shared_with": ["PET-MAD", "PET-OMATPES", "PET-OMat"]}, {"method": "PET-MAD (a learned potential that was trained on r²SCAN), at its own relaxed structure and not DFT's", "program": "UPET 0.3.1; MACE 0.3.16; ASE 3.30", "values": {"formation energy": -1.357}, "minus_measured": {"formation energy": 0.124}, "vCPU_hours": 0.84, "longest_run": "The learned potentials MACE-MPA-0, PET-MAD, PET-OMat and PET-OMATPES, relaxation in each (22 atoms): 1.9 min on 4 vCPUs (AMD EPYC)", "time_is_shared_with": ["PET-OMATPES", "PET-OMat", "MACE-MPA-0"]}, {"method": "PET-OMat (a learned potential that was trained on PBE), at its own relaxed structure and not DFT's", "program": "UPET 0.3.1; MACE 0.3.16; ASE 3.30", "values": {"formation energy": -1.293}, "minus_measured": {"formation energy": 0.188}, "vCPU_hours": 0.84, "longest_run": "The learned potentials MACE-MPA-0, PET-MAD, PET-OMat and PET-OMATPES, relaxation in each (22 atoms): 1.9 min on 4 vCPUs (AMD EPYC)", "time_is_shared_with": ["PET-MAD", "PET-OMATPES", "MACE-MPA-0"]}, {"method": "PET-OMATPES (a learned potential that was trained on r²SCAN), at its own relaxed structure and not DFT's", "program": "UPET 0.3.1; MACE 0.3.16; ASE 3.30", "values": {"formation energy": -1.347}, "minus_measured": {"formation energy": 0.134}, "vCPU_hours": 0.84, "longest_run": "The learned potentials MACE-MPA-0, PET-MAD, PET-OMat and PET-OMATPES, relaxation in each (22 atoms): 1.9 min on 4 vCPUs (AMD EPYC)", "time_is_shared_with": ["PET-MAD", "PET-OMat", "MACE-MPA-0"]}], "the local density approximation": [{"method": "LDA", "program": "our DFT code", "notes": ["Its PAW files were made for PBE, and in tests two programs' LDA formation energies typically differed by 0.01 eV per atom, and by 0.02 in oxides."], "values": {"formation energy": -1.513}, "minus_measured": {"formation energy": -0.032}, "volume_above_measured_percent": -5.4, "vCPU_hours": 0.059, "longest_run": "Our DFT code, LDA relaxation (4 atoms, 3,150 k-points, 5 steps): 15 s on 4 vCPUs (AMD EPYC)"}], "GGAs": [{"method": "BLYP", "program": "our DFT code", "caution": "Some of these results are doubtful; see the notes after them.", "values": {"formation energy": -1.298}, "minus_measured": {"formation energy": 0.183}, "volume_above_measured_percent": 168.0, "vCPU_hours": 0.077, "longest_run": "Our DFT code, BLYP relaxation, unconverged (4 atoms, 256 k-points, 30 steps): 28 s on 4 vCPUs (AMD EPYC)", "notes_on_the_results": {"notes": ["Its relaxation moved far from the starting structure, so its bonding may differ from the real crystal's.", "Its layers, chains or molecules are all but unbound in this functional, so its volume probably depends on where the relaxation stopped."]}}, {"method": "PBE", "program": "VASP 6.6.1", "values": {"formation energy": -1.264}, "minus_measured": {"formation energy": 0.217}, "volume_above_measured_percent": 8.7}, {"method": "PBE", "program": "our DFT code", "values": {"formation energy": -1.261}, "minus_measured": {"formation energy": 0.22}, "volume_above_measured_percent": 8.6, "vCPU_hours": 0.024, "longest_run": "Our DFT code, PBE relaxation (4 atoms, 256 k-points, 8 steps): 7 s on 4 vCPUs (AMD EPYC)"}, {"method": "PBEsol", "program": "our DFT code", "values": {"formation energy": -1.324}, "minus_measured": {"formation energy": 0.157}, "volume_above_measured_percent": -1.6, "vCPU_hours": 0.061, "longest_run": "Our DFT code, PBEsol relaxation (4 atoms, 3,042 k-points, 5 steps): 16 s on 4 vCPUs (AMD EPYC)"}, {"method": "PBEsol", "program": "VASP 6.6.1", "values": {"formation energy": -1.328}, "minus_measured": {"formation energy": 0.153}, "volume_above_measured_percent": -1.5}, {"method": "revPBE", "program": "our DFT code", "values": {"formation energy": -1.142}, "minus_measured": {"formation energy": 0.339}, "volume_above_measured_percent": 17.3, "vCPU_hours": 0.028, "longest_run": "Our DFT code, revPBE relaxation (4 atoms, 256 k-points, 9 steps): 7 s on 4 vCPUs (AMD EPYC)"}, {"method": "RPBE", "program": "our DFT code", "caution": "Some of these results are doubtful; see the notes after them.", "values": {"formation energy": -1.136}, "minus_measured": {"formation energy": 0.345}, "volume_above_measured_percent": 26.3, "vCPU_hours": 0.037, "longest_run": "Our DFT code, RPBE relaxation (4 atoms, 256 k-points, 12 steps): 10 s on 4 vCPUs (AMD EPYC)", "notes_on_the_results": {"notes": ["Its layers, chains or molecules are all but unbound in this functional, so its volume probably depends on where the relaxation stopped."]}}], "GGAs with dispersion forces": [{"method": "BEEF-vdW", "program": "VASP 6.6.1", "values": {"formation energy": -1.309}, "minus_measured": {"formation energy": 0.172}, "volume_above_measured_percent": 14.1}, {"method": "optB86b-vdW", "program": "VASP 6.6.1", "values": {"formation energy": -1.411}, "minus_measured": {"formation energy": 0.07}, "volume_above_measured_percent": 1.4}, {"method": "optB88-vdW", "program": "VASP 6.6.1", "values": {"formation energy": -1.46}, "minus_measured": {"formation energy": 0.021}, "volume_above_measured_percent": 5.0}, {"method": "PBE+D3", "program": "our DFT code", "values": {"formation energy": -1.316}, "minus_measured": {"formation energy": 0.165}, "volume_above_measured_percent": 0.3, "vCPU_hours": 0.07, "longest_run": "Our DFT code, PBE+D3 single point with band energies (4 atoms, 600 k-points, bands at 899 k-points): 14 s on 4 vCPUs (AMD EPYC)"}, {"method": "rev-vdW-DF2", "program": "VASP 6.6.1", "values": {"formation energy": -1.408}, "minus_measured": {"formation energy": 0.073}, "volume_above_measured_percent": 3.0}, {"method": "revPBE+D3", "program": "our DFT code", "values": {"formation energy": -1.246}, "minus_measured": {"formation energy": 0.235}, "volume_above_measured_percent": -1.7, "vCPU_hours": 0.071, "longest_run": "Our DFT code, revPBE+D3 relaxation (4 atoms, 2,880 k-points, 6 steps): 15 s on 4 vCPUs (AMD EPYC)"}, {"method": "rVV10", "program": "VASP 6.6.1", "values": {"formation energy": -1.444}, "minus_measured": {"formation energy": 0.037}, "volume_above_measured_percent": 7.2}, {"method": "vdW-DF-cx", "program": "VASP 6.6.1", "values": {"formation energy": -1.361}, "minus_measured": {"formation energy": 0.12}, "volume_above_measured_percent": -1.5}, {"method": "vdW-DF2", "program": "VASP 6.6.1", "values": {"formation energy": -1.479}, "minus_measured": {"formation energy": 0.002}, "volume_above_measured_percent": 23.7}, {"method": "vdW-DF3-opt2", "program": "VASP 6.6.1", "values": {"formation energy": -1.43}, "minus_measured": {"formation energy": 0.051}, "volume_above_measured_percent": 2.1}, {"method": "BEEF-vdW, with its ensemble's spread", "program": "VASP 6.6.1", "relaxed_again_from": "r²SCAN+rVV10", "uncertainty_of_the_calculation": {"formation energy": 0.18}, "values": {"formation energy": -1.309}, "minus_measured": {"formation energy": 0.172}}], "meta-GGAs": [{"method": "LAK", "program": "VASP 6.6.1", "values": {"formation energy": -1.376}, "minus_measured": {"formation energy": 0.105}, "volume_above_measured_percent": 18.3}, {"method": "MS2", "program": "VASP 6.6.1", "values": {"formation energy": -1.286}, "minus_measured": {"formation energy": 0.195}, "volume_above_measured_percent": -2.5}, {"method": "r²SCAN", "program": "our DFT code", "values": {"formation energy": -1.361, "cohesive energy": 4.41}, "minus_measured": {"formation energy": 0.12, "cohesive energy": 0.08}, "volume_above_measured_percent": 2.5, "vCPU_hours": 0.051, "longest_run": "Our DFT code, r²SCAN relaxation (4 atoms, 256 k-points, 7 steps): 8 s on 4 vCPUs (AMD EPYC)"}, {"method": "r²SCAN", "program": "VASP 6.6.1", "values": {"formation energy": -1.365, "cohesive energy": 4.38}, "minus_measured": {"formation energy": 0.116, "cohesive energy": 0.05}, "volume_above_measured_percent": 2.9}, {"method": "r²SCAN", "program": "ABINIT 10.8.3", "notes": ["With this program's PAW files, the formation energies of some oxides, nitrides and fluorides lay 0.04 to 0.07 eV per atom from another program's in tests."], "values": {"formation energy": -1.36}, "minus_measured": {"formation energy": 0.121}, "volume_above_measured_percent": 2.7}, {"method": "r²SCAN+D3", "program": "our DFT code", "values": {"formation energy": -1.4}, "minus_measured": {"formation energy": 0.081}, "volume_above_measured_percent": -1.3, "vCPU_hours": 0.049, "longest_run": "Our DFT code, r²SCAN+D3 relaxation (4 atoms, 256 k-points, 7 steps): 8 s on 4 vCPUs (AMD EPYC)"}, {"method": "r²SCAN+D4", "program": "our DFT code", "values": {"formation energy": -1.402}, "minus_measured": {"formation energy": 0.079}, "volume_above_measured_percent": -0.6, "vCPU_hours": 0.043, "longest_run": "Our DFT code, r²SCAN+D4 relaxation (4 atoms, 256 k-points, 7 steps): 6 s on 4 vCPUs (AMD EPYC)"}, {"method": "r²SCAN+rVV10", "program": "our DFT code", "values": {"formation energy": -1.426, "cohesive energy": 4.58}, "minus_measured": {"formation energy": 0.055, "cohesive energy": 0.25}, "volume_above_measured_percent": -1.8, "vCPU_hours": 0.091, "longest_run": "Our DFT code, r²SCAN+rVV10 single point with density of states (4 atoms, 1,944 k-points): 13 s on 4 vCPUs (Intel Xeon)"}, {"method": "SCAN", "program": "VASP 6.6.1", "values": {"formation energy": -1.338}, "minus_measured": {"formation energy": 0.143}, "volume_above_measured_percent": 1.1}, {"method": "r²SCAN+rVV10, corrected for spin–orbit coupling", "program": "our DFT code", "structure_from": "r²SCAN+rVV10", "spin_orbit_shift_from": {"formation energy": "r²SCAN+rVV10+SOC in our DFT code", "cohesive energy": "r²SCAN+rVV10+SOC in our DFT code"}, "values": {"formation energy": -1.414}, "minus_measured": {"formation energy": 0.067}, "vCPU_hours": 0.14, "longest_run": "Our DFT code, r²SCAN+rVV10+SOC single point with density of states (4 atoms, 1,944 k-points): 22 s on 16 vCPUs (Intel Xeon)"}, {"method": "r²SCAN, corrected for spin–orbit coupling", "program": "our DFT code", "structure_from": "r²SCAN", "spin_orbit_shift_from": {"formation energy": "r²SCAN+SOC in our DFT code", "cohesive energy": "r²SCAN+SOC in our DFT code"}, "values": {"formation energy": -1.349}, "minus_measured": {"formation energy": 0.132}, "vCPU_hours": 0.0056, "longest_run": "Our DFT code, r²SCAN+SOC single point with band energies (4 atoms, 150 k-points, bands at 12 k-points): 5 s on 4 vCPUs (AMD EPYC)"}], "hybrid functionals": [{"method": "B3LYP", "program": "our DFT code", "caution": "Some of these results are doubtful; see the notes after them.", "values": {"formation energy": -1.292}, "minus_measured": {"formation energy": 0.189}, "volume_above_measured_percent": 42.5, "vCPU_hours": 0.28, "longest_run": "Our DFT code, B3LYP relaxation (4 atoms, 108 k-points, 16 steps): 36 s on 16 vCPUs (AMD EPYC)", "notes_on_the_results": {"notes": ["Its relaxation moved far from the starting structure, so its bonding may differ from the real crystal's.", "Its layers, chains or molecules are all but unbound in this functional, so its volume probably depends on where the relaxation stopped."]}}, {"method": "HSE06", "program": "our DFT code", "values": {"formation energy": -1.211}, "minus_measured": {"formation energy": 0.27}, "volume_above_measured_percent": 3.8, "vCPU_hours": 0.15, "longest_run": "Our DFT code, r²SCAN relaxation (4 atoms, 256 k-points, 7 steps): 8 s on 4 vCPUs (AMD EPYC)"}, {"method": "HSE06", "program": "VASP 6.6.1", "values": {"formation energy": -1.216}, "minus_measured": {"formation energy": 0.265}, "volume_above_measured_percent": 4.8}, {"method": "HSE06+D3", "program": "our DFT code", "values": {"formation energy": -1.293}, "minus_measured": {"formation energy": 0.188}, "volume_above_measured_percent": -5.9, "vCPU_hours": 0.3, "longest_run": "Our DFT code, HSE06+D3 relaxation (4 atoms, 108 k-points, 6 steps): 53 s on 16 vCPUs (Intel Xeon Platinum 8488C)"}, {"method": "HSEsol", "program": "our DFT code", "values": {"formation energy": -1.278}, "minus_measured": {"formation energy": 0.203}, "volume_above_measured_percent": -2.5, "vCPU_hours": 0.46, "longest_run": "Our DFT code, HSEsol relaxation (4 atoms, 128 k-points, 5 steps): 47 s on 16 vCPUs (Intel Xeon)"}, {"method": "PBE0", "program": "our DFT code", "values": {"formation energy": -1.224}, "minus_measured": {"formation energy": 0.257}, "volume_above_measured_percent": 3.9, "vCPU_hours": 0.19, "longest_run": "Our DFT code, PBE0 single point with band energies (4 atoms, 216 k-points, bands at 1 k-point): 15 s on 16 vCPUs (AMD EPYC)"}, {"method": "r²SCAN0", "program": "our DFT code", "values": {"formation energy": -1.292}, "minus_measured": {"formation energy": 0.189}, "volume_above_measured_percent": 1.4, "vCPU_hours": 0.14, "longest_run": "Our DFT code, r²SCAN relaxation (4 atoms, 256 k-points, 7 steps): 8 s on 4 vCPUs (AMD EPYC)"}, {"method": "r²SCANh", "program": "our DFT code", "values": {"formation energy": -1.333}, "minus_measured": {"formation energy": 0.148}, "volume_above_measured_percent": 2.1, "vCPU_hours": 0.16, "longest_run": "Our DFT code, r²SCANh relaxation (4 atoms, 108 k-points, 5 steps): 9 s on 16 vCPUs (AMD EPYC)"}, {"method": "HSE06, corrected for spin–orbit coupling", "program": "our DFT code", "structure_from": "HSE06", "spin_orbit_shift_from": {"formation energy": "r²SCAN+SOC in our DFT code"}, "values": {"formation energy": -1.199}, "minus_measured": {"formation energy": 0.282}, "vCPU_hours": 0.072, "longest_run": "Our DFT code, HSE06+SOC single point with band energies (4 atoms, 54 k-points, bands at 1 k-point): 15 s on 16 vCPUs (AMD EPYC)"}], "the RPA": [{"method": "RPA", "program": "VASP 6.6.1", "structure_from": "r²SCAN+rVV10", "qualified_as": {"formation energy": "from white Sn"}, "uncertainty_of_the_calculation": {"formation energy": 0.03, "cohesive energy": 0.06}, "notes": ["The RPA's orbitals, r²SCAN's and not PBEsol's, were chosen here partly because they matched measured energies and volumes slightly better, in tests that may have included this crystal."], "values": {"formation energy": -1.43, "cohesive energy": 4.29}, "minus_measured": {"formation energy": 0.05, "cohesive energy": -0.04}}], "quantum Monte Carlo and coupled clusters": [{"method": "AFQMC", "program": "Our DFT code; VASP 6.6.1", "structure_from": "r²SCAN", "uncertainty_of_the_calculation": {"cohesive energy": 0.12}, "notes": ["Our DFT code calculated the energy by auxiliary-field quantum Monte Carlo (AFQMC) for the structure that r²SCAN relaxed, in a supercell of 8 atoms at one k-point, with a basis made from PBEsol's orbitals. VASP carried it to the infinite crystal by the random-phase approximation (RPA) on Hartree–Fock orbitals."], "values": {"cohesive energy": 4.51}, "minus_measured": {"cohesive energy": 0.18}}]}, "without_a_value": [{"methods": ["AM05 in VASP"], "why": "It ran, and gave no value of this that we count. Its report says: Elemental O couldn't be calculated in AM05, so there is no formation energy."}, {"methods": ["revTPSS in VASP"], "why": "Our set-up doesn't run it."}, {"methods": ["r²SCAN-L in VASP"], "why": "Our set-up doesn't run it."}, {"methods": ["OFR2 in VASP"], "why": "Our set-up doesn't run it."}, {"methods": ["diffusion Monte Carlo on cohesion, using Quantum ESPRESSO 7.5 only for DFT steps"], "why": "It gave no result. It stopped with an error."}]}